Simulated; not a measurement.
{"formula": "Bi4Si3O12", "space_group": "I-43d", "property": "cell", "units": {"volume": "Å³ per atom", "a": "Å"}, "notes": ["The measured volume is a single paper's, mostly at room temperature, and other papers' can differ from it by 1 or 2%.", "A calculated cell leaves out zero-point and thermal expansion, unless its method names them.", "The starting structure is a measured one from the Crystallography Open Database, with 38 atoms in the primitive cell.", "A method without structure_from relaxed the crystal itself. Its time sums all of its runs on this crystal, with any search of magnetic orders. A method with structure_from starts from that ground state, whose runs its time leaves out, and so does one with relaxed_again_from, which then relaxes the crystal by its own method. Runs on elements and free atoms, which many crystals share, are mostly left out too. Machines differ, so like runs' times can differ severalfold. K-points are counted before symmetry."], "measured": [{"quantity": "volume", "value": 14.32, "conditions": "at an unlisted temperature", "source": "Zeitschrift für Kristallographie 212, 48, 1997; COD 9011510"}, {"quantity": "a", "value": 10.287, "conditions": "at an unlisted temperature", "source": "Zeitschrift für Kristallographie 212, 48, 1997; COD 9011510"}], "calculated": {"the local density approximation": [{"method": "LDA", "program": "our DFT code", "values": {"volume": 13.77, "a": 10.153}, "minus_measured": {"volume": -0.55, "a": -0.134}, "volume_above_measured_percent": -3.8, "vCPU_hours": 0.35, "longest_run": "Our DFT code, LDA relaxation (38 atoms, 3×3×3 k-mesh, 7 steps): 82 s on 4 vCPUs (AMD EPYC)"}], "GGAs": [{"method": "AM05", "program": "VASP 6.6.1", "values": {"volume": 14.57, "a": 10.345}, "minus_measured": {"volume": 0.25, "a": 0.058}, "volume_above_measured_percent": 1.7}, {"method": "BLYP", "program": "our DFT code", "values": {"volume": 15.73, "a": 10.612}, "minus_measured": {"volume": 1.41, "a": 0.325}, "volume_above_measured_percent": 9.8, "vCPU_hours": 0.67, "longest_run": "Our DFT code, BLYP relaxation (38 atoms, 3×3×3 k-mesh, 9 steps): 1.9 min on 4 vCPUs (AMD EPYC)"}, {"method": "PBE", "program": "our DFT code", "values": {"volume": 15.04, "a": 10.457}, "minus_measured": {"volume": 0.72, "a": 0.17}, "volume_above_measured_percent": 5.0, "vCPU_hours": 0.68, "longest_run": "Our DFT code, PBE relaxation (38 atoms, 3×3×3 k-mesh, 7 steps): 89 s on 4 vCPUs (AMD EPYC)"}, {"method": "PBEsol", "program": "our DFT code", "values": {"volume": 14.3, "a": 10.281}, "minus_measured": {"volume": -0.02, "a": -0.006}, "volume_above_measured_percent": -0.2, "vCPU_hours": 0.37, "longest_run": "Our DFT code, PBEsol relaxation (38 atoms, 3×3×3 k-mesh, 7 steps): 87 s on 4 vCPUs (AMD EPYC)"}, {"method": "revPBE", "program": "our DFT code", "values": {"volume": 15.61, "a": 10.587}, "minus_measured": {"volume": 1.29, "a": 0.3}, "volume_above_measured_percent": 9.0, "vCPU_hours": 0.71, "longest_run": "Our DFT code, revPBE relaxation (38 atoms, 3×3×3 k-mesh, 7 steps): 96 s on 4 vCPUs (AMD EPYC)"}, {"method": "RPBE", "program": "our DFT code", "values": {"volume": 15.82, "a": 10.634}, "minus_measured": {"volume": 1.5, "a": 0.347}, "volume_above_measured_percent": 10.4, "vCPU_hours": 0.54, "longest_run": "Our DFT code, RPBE relaxation (38 atoms, 3×3×3 k-mesh, 7 steps): 99 s on 4 vCPUs (AMD EPYC)"}], "GGAs with dispersion forces": [{"method": "BEEF-vdW", "program": "VASP 6.6.1", "values": {"volume": 15.19, "a": 10.491}, "minus_measured": {"volume": 0.87, "a": 0.204}, "volume_above_measured_percent": 6.1}, {"method": "optB86b-vdW", "program": "VASP 6.6.1", "values": {"volume": 14.43, "a": 10.312}, "minus_measured": {"volume": 0.11, "a": 0.025}, "volume_above_measured_percent": 0.7}, {"method": "optB88-vdW", "program": "VASP 6.6.1", "values": {"volume": 14.56, "a": 10.344}, "minus_measured": {"volume": 0.24, "a": 0.057}, "volume_above_measured_percent": 1.7}, {"method": "PBE+D3", "program": "our DFT code", "values": {"volume": 14.46, "a": 10.32}, "minus_measured": {"volume": 0.14, "a": 0.033}, "volume_above_measured_percent": 1.0, "vCPU_hours": 0.46, "longest_run": "Our DFT code, PBE+D3 relaxation (38 atoms, 3×3×3 k-mesh, 7 steps): 87 s on 4 vCPUs (AMD EPYC)"}, {"method": "rev-vdW-DF2", "program": "VASP 6.6.1", "values": {"volume": 14.51, "a": 10.331}, "minus_measured": {"volume": 0.19, "a": 0.044}, "volume_above_measured_percent": 1.3}, {"method": "revPBE+D3", "program": "our DFT code", "values": {"volume": 14.39, "a": 10.303}, "minus_measured": {"volume": 0.07, "a": 0.016}, "volume_above_measured_percent": 0.5, "vCPU_hours": 0.48, "longest_run": "Our DFT code, revPBE+D3 relaxation (38 atoms, 3×3×3 k-mesh, 7 steps): 88 s on 4 vCPUs (AMD EPYC)"}, {"method": "rVV10", "program": "VASP 6.6.1", "values": {"volume": 14.78, "a": 10.396}, "minus_measured": {"volume": 0.46, "a": 0.109}, "volume_above_measured_percent": 3.2}, {"method": "vdW-DF-cx", "program": "VASP 6.6.1", "values": {"volume": 14.28, "a": 10.276}, "minus_measured": {"volume": -0.04, "a": -0.011}, "volume_above_measured_percent": -0.3}, {"method": "vdW-DF2", "program": "VASP 6.6.1", "values": {"volume": 15.57, "a": 10.577}, "minus_measured": {"volume": 1.25, "a": 0.29}, "volume_above_measured_percent": 8.7}, {"method": "vdW-DF3-opt2", "program": "VASP 6.6.1", "values": {"volume": 14.42, "a": 10.31}, "minus_measured": {"volume": 0.1, "a": 0.023}, "volume_above_measured_percent": 0.7}], "meta-GGAs": [{"method": "LAK", "program": "VASP 6.6.1", "values": {"volume": 14.83, "a": 10.406}, "minus_measured": {"volume": 0.51, "a": 0.119}, "volume_above_measured_percent": 3.5}, {"method": "MS2", "program": "VASP 6.6.1", "values": {"volume": 14.29, "a": 10.278}, "minus_measured": {"volume": -0.03, "a": -0.009}, "volume_above_measured_percent": -0.3}, {"method": "revTPSS", "program": "VASP 6.6.1", "values": {"volume": 14.43, "a": 10.312}, "minus_measured": {"volume": 0.11, "a": 0.025}, "volume_above_measured_percent": 0.7}, {"method": "r²SCAN", "program": "our DFT code", "values": {"volume": 14.42, "a": 10.311}, "minus_measured": {"volume": 0.1, "a": 0.024}, "volume_above_measured_percent": 0.7, "vCPU_hours": 0.67, "H100_GPU_hours": 0.0011, "longest_run": "Our DFT code, r²SCAN single point with band energies (38 atoms, 3×3×3 k-mesh, bands at 19 k-points): 3.2 min on 4 vCPUs (AMD EPYC 7R43)"}, {"method": "r²SCAN", "program": "VASP 6.6.1", "values": {"volume": 14.41, "a": 10.309}, "minus_measured": {"volume": 0.09, "a": 0.022}, "volume_above_measured_percent": 0.6}, {"method": "r²SCAN+D3", "program": "our DFT code", "values": {"volume": 14.18, "a": 10.253}, "minus_measured": {"volume": -0.14, "a": -0.034}, "volume_above_measured_percent": -1.0, "vCPU_hours": 0.67, "longest_run": "Our DFT code, r²SCAN+D3 single point (38 atoms, 3×3×3 k-mesh, spin-polarised): 69 s on 4 vCPUs (AMD EPYC)"}, {"method": "r²SCAN+D4", "program": "our DFT code", "values": {"volume": 14.22, "a": 10.262}, "minus_measured": {"volume": -0.1, "a": -0.025}, "volume_above_measured_percent": -0.7, "vCPU_hours": 0.59, "longest_run": "Our DFT code, r²SCAN+D4 single point (38 atoms, 3×3×3 k-mesh, spin-polarised): 70 s on 4 vCPUs (AMD EPYC)"}, {"method": "r²SCAN+rVV10", "program": "our DFT code", "values": {"volume": 14.14, "a": 10.243}, "minus_measured": {"volume": -0.18, "a": -0.044}, "volume_above_measured_percent": -1.3, "vCPU_hours": 0.9, "longest_run": "Our DFT code, r²SCAN+rVV10 relaxation (38 atoms, 3×3×3 k-mesh, 6 steps): 74 s on 16 vCPUs (Intel Xeon)"}, {"method": "SCAN", "program": "VASP 6.6.1", "values": {"volume": 14.3, "a": 10.281}, "minus_measured": {"volume": -0.02, "a": -0.006}, "volume_above_measured_percent": -0.2}], "hybrid functionals": [{"method": "B3LYP", "program": "our DFT code", "values": {"volume": 15.19, "a": 10.491}, "minus_measured": {"volume": 0.87, "a": 0.204}, "volume_above_measured_percent": 6.1, "vCPU_hours": 1.4, "longest_run": "Our DFT code, B3LYP single point with band energies (38 atoms, 2×2×2 k-mesh, bands at 2 k-points): 98 s on 16 vCPUs (Intel Xeon)"}, {"method": "HSE06", "program": "our DFT code", "values": {"volume": 14.63, "a": 10.359}, "minus_measured": {"volume": 0.31, "a": 0.072}, "volume_above_measured_percent": 2.1, "vCPU_hours": 2.4, "longest_run": "Our DFT code, HSE06 relaxation (38 atoms, 2×2×2 k-mesh, 6 steps): 3.5 min on 16 vCPUs (AMD EPYC)"}, {"method": "HSE06+D3", "program": "our DFT code", "values": {"volume": 13.97, "a": 10.202}, "minus_measured": {"volume": -0.35, "a": -0.085}, "volume_above_measured_percent": -2.5, "vCPU_hours": 2.5, "longest_run": "Our DFT code, HSE06+D3 relaxation (38 atoms, 2×2×2 k-mesh, 5 steps): 4.4 min on 16 vCPUs (Intel Xeon)"}, {"method": "HSEsol", "program": "our DFT code", "values": {"volume": 14.1, "a": 10.234}, "minus_measured": {"volume": -0.22, "a": -0.053}, "volume_above_measured_percent": -1.5, "vCPU_hours": 2.2, "longest_run": "Our DFT code, HSEsol relaxation (38 atoms, 2×2×2 k-mesh, 6 steps): 4.7 min on 16 vCPUs (Intel Xeon)"}, {"method": "PBE0", "program": "our DFT code", "values": {"volume": 14.6, "a": 10.352}, "minus_measured": {"volume": 0.28, "a": 0.065}, "volume_above_measured_percent": 1.9, "vCPU_hours": 1.4, "longest_run": "Our DFT code, PBE0 single point with band energies (38 atoms, 3×3×3 k-mesh, bands at 3 k-points): 1.8 min on 16 vCPUs (AMD EPYC)"}, {"method": "r²SCAN0", "program": "our DFT code", "values": {"volume": 14.26, "a": 10.271}, "minus_measured": {"volume": -0.06, "a": -0.016}, "volume_above_measured_percent": -0.5, "vCPU_hours": 1.2, "longest_run": "Our DFT code, r²SCAN0 single point with band energies (38 atoms, 3×3×3 k-mesh, bands at 3 k-points): 93 s on 16 vCPUs (AMD EPYC)"}, {"method": "r²SCANh", "program": "our DFT code", "values": {"volume": 14.37, "a": 10.297}, "minus_measured": {"volume": 0.05, "a": 0.01}, "volume_above_measured_percent": 0.3, "vCPU_hours": 1.2, "longest_run": "Our DFT code, r²SCANh single point with band energies (38 atoms, 3×3×3 k-mesh, bands at 3 k-points): 1.9 min on 16 vCPUs (Intel Xeon)"}]}, "without_a_value": [{"methods": ["OFR2 in VASP"], "why": "Our set-up doesn't run it."}]}